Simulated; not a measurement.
{"formula": "Cr2GeC", "space_group": "P6_3/mmc", "property": "stiffness", "units": {"bulk modulus": "GPa", "hardness": "GPa"}, "notes": ["Crystals usually soften as they warm, so a modulus that is measured at room temperature tends to lie below the true one at 0 K.", "A hardness depends on the load, and on the sample's defects and grain size.", "Where a quantity has two measured values, the differences are from the first that is of the same thing as the calculation.", "The starting structure is a calculated one from the Materials Project, with 8 atoms in the primitive cell.", "Each ground state has the lowest of a few collinear magnetic orders, which needn't be the real crystal's.", "A method without structure_from relaxed the crystal itself. Its time sums all of its runs on this crystal, with any search of magnetic orders. A method with structure_from starts from that ground state, whose runs its time leaves out, and so does one with relaxed_again_from, which then relaxes the crystal by its own method. Runs on elements and free atoms, which many crystals share, are mostly left out too. Machines differ, so like runs' times can differ severalfold. K-points are counted before symmetry."], "notes_on_several_methods": [{"methods": ["B3LYP", "HSE06", "HSE06+D3", "HSEsol", "r²SCAN0", "r²SCANh"], "note": "Those differ slightly, which adds to the error of any difference between the runs, and can by itself fail a check."}], "caution": "Some of these results are doubtful; see the notes after them.", "measured": [{"quantity": "bulk modulus", "value": 169, "conditions": "at room temperature, by compression in a diamond anvil", "source": "Phatak et al., Journal of Alloys and Compounds, 2008"}, {"quantity": "bulk modulus", "value": 182, "source": "quoted by Mattesini and Magnuson, arXiv:1312.0890, 2013"}, {"quantity": "hardness", "value": 2.5, "conditions": "a steady-state Vickers hardness, by indentation, on a polycrystal", "source": "Amini et al., Journal of Materials Research, 2008"}], "calculated": {"learned potentials": [{"method": "PET-OMat, Reuss's bound at 300 K, on a structure that the potential relaxed and DFT didn't", "program": "the learned potential PET-OMat", "relaxed_again_from": "r²SCAN", "calculation": "quasi-harmonic phonons in a learned potential", "values": {"bulk modulus": 162}, "details": {"bulk modulus": "and 179.4 at 0 K without vibrations"}, "minus_measured": {"bulk modulus": -7}, "vCPU_hours": 0.12, "longest_run": "The learned potential PET-OMat, relaxation, and quasi-harmonic phonons in supercells (8-atom unit cell): 98 s on 4 vCPUs (Intel Xeon)"}], "the local density approximation": [{"method": "LDA", "program": "our DFT code", "structure_from": "LDA", "calculation": "small strains", "values": {"bulk modulus": 235}, "minus_measured": {"bulk modulus": 66}, "vCPU_hours": 0.44, "longest_run": "Our DFT code, LDA relaxation in a fixed cell for the elastic constants (8 atoms, 3,174 k-points, 4 steps): 43 s on 16 vCPUs (AMD EPYC)"}], "GGAs": [{"method": "AM05", "program": "VASP 6.6.1", "structure_from": "AM05", "calculation": "small strains", "values": {"bulk modulus": 223}, "minus_measured": {"bulk modulus": 54}}, {"method": "BLYP", "program": "our DFT code", "structure_from": "BLYP", "calculation": "small strains", "magnetic_order_of_its_ground_state": "antiferromagnetic", "values": {"bulk modulus": 153}, "minus_measured": {"bulk modulus": -16}, "vCPU_hours": 13, "longest_run": "Our DFT code, BLYP relaxation in a fixed cell for the elastic constants (16 atoms, 1,512 k-points, spin-polarised, 4 steps): 11 min on 16 vCPUs (Intel Xeon)"}, {"method": "PBE", "program": "our DFT code", "structure_from": "PBE", "calculation": "small strains", "magnetic_order_of_its_ground_state": "antiferromagnetic", "values": {"bulk modulus": 183}, "minus_measured": {"bulk modulus": 14}, "vCPU_hours": 4.9, "longest_run": "Our DFT code, PBE relaxation in a fixed cell for the elastic constants (16 atoms, 1,260 k-points, spin-polarised, 3 steps): 3.4 min on 16 vCPUs (Intel Xeon)"}, {"method": "PBEsol", "program": "our DFT code", "structure_from": "PBEsol", "calculation": "small strains", "magnetic_order_of_its_ground_state": "antiferromagnetic, undecided", "values": {"bulk modulus": 208}, "minus_measured": {"bulk modulus": 39}, "vCPU_hours": 7.2, "longest_run": "Our DFT code, PBEsol relaxation in a fixed cell for the elastic constants (16 atoms, 1,716 k-points, spin-polarised, 5 steps): 3.8 min on 16 vCPUs (AMD EPYC)"}, {"method": "revPBE", "program": "our DFT code", "structure_from": "revPBE", "calculation": "small strains", "magnetic_order_of_its_ground_state": "antiferromagnetic", "values": {"bulk modulus": 170}, "minus_measured": {"bulk modulus": 1}, "vCPU_hours": 4.7, "longest_run": "Our DFT code, revPBE relaxation in a fixed cell for the elastic constants (16 atoms, 1,260 k-points, spin-polarised, 3 steps): 3.2 min on 16 vCPUs (Intel Xeon)"}, {"method": "RPBE", "program": "our DFT code", "structure_from": "RPBE", "calculation": "small strains", "magnetic_order_of_its_ground_state": "antiferromagnetic", "values": {"bulk modulus": 165}, "minus_measured": {"bulk modulus": -4}, "vCPU_hours": 8.9, "longest_run": "Our DFT code, RPBE relaxation in a fixed cell for the elastic constants (16 atoms, 1,512 k-points, spin-polarised, 4 steps): 7.1 min on 16 vCPUs (Intel Xeon)"}], "GGAs with dispersion forces": [{"method": "BEEF-vdW", "program": "VASP 6.6.1", "structure_from": "BEEF-vdW", "calculation": "small strains", "magnetic_order_of_its_ground_state": "antiferromagnetic", "values": {"bulk modulus": 170}, "minus_measured": {"bulk modulus": 1}}, {"method": "optB86b-vdW", "program": "VASP 6.6.1", "structure_from": "optB86b-vdW", "calculation": "small strains", "magnetic_order_of_its_ground_state": "antiferromagnetic", "values": {"bulk modulus": 195}, "minus_measured": {"bulk modulus": 26}}, {"method": "optB88-vdW", "program": "VASP 6.6.1", "structure_from": "optB88-vdW", "calculation": "small strains", "magnetic_order_of_its_ground_state": "antiferromagnetic", "values": {"bulk modulus": 182}, "minus_measured": {"bulk modulus": 13}}, {"method": "PBE+D3", "program": "our DFT code", "structure_from": "PBE+D3", "calculation": "small strains", "magnetic_order_of_its_ground_state": "antiferromagnetic", "values": {"bulk modulus": 204}, "minus_measured": {"bulk modulus": 35}, "vCPU_hours": 6.8, "longest_run": "Our DFT code, PBE+D3 relaxation in a fixed cell for the elastic constants (16 atoms, 1,716 k-points, spin-polarised, 3 steps): 9.2 min on 16 vCPUs (Intel Xeon)"}, {"method": "rev-vdW-DF2", "program": "VASP 6.6.1", "structure_from": "rev-vdW-DF2", "calculation": "small strains", "magnetic_order_of_its_ground_state": "antiferromagnetic", "values": {"bulk modulus": 194}, "minus_measured": {"bulk modulus": 25}}, {"method": "revPBE+D3", "program": "our DFT code", "structure_from": "revPBE+D3", "calculation": "small strains", "magnetic_order_of_its_ground_state": "antiferromagnetic", "values": {"bulk modulus": 208}, "minus_measured": {"bulk modulus": 39}, "vCPU_hours": 16, "longest_run": "Our DFT code, revPBE+D3 relaxation in a fixed cell for the elastic constants (16 atoms, 1,716 k-points, spin-polarised, 5 steps): 15 min on 16 vCPUs (Intel Xeon)"}, {"method": "rVV10", "program": "VASP 6.6.1", "structure_from": "rVV10", "calculation": "small strains", "magnetic_order_of_its_ground_state": "antiferromagnetic", "values": {"bulk modulus": 176}, "minus_measured": {"bulk modulus": 7}}, {"method": "vdW-DF-cx", "program": "VASP 6.6.1", "structure_from": "vdW-DF-cx", "calculation": "small strains", "magnetic_order_of_its_ground_state": "antiferromagnetic", "values": {"bulk modulus": 203}, "minus_measured": {"bulk modulus": 34}}, {"method": "vdW-DF2", "program": "VASP 6.6.1", "structure_from": "vdW-DF2", "calculation": "small strains", "magnetic_order_of_its_ground_state": "antiferromagnetic", "values": {"bulk modulus": 139}, "minus_measured": {"bulk modulus": -30}}, {"method": "vdW-DF3-opt2", "program": "VASP 6.6.1", "structure_from": "vdW-DF3-opt2", "calculation": "small strains", "magnetic_order_of_its_ground_state": "antiferromagnetic", "values": {"bulk modulus": 197}, "minus_measured": {"bulk modulus": 28}}], "meta-GGAs": [{"method": "LAK", "program": "VASP 6.6.1", "structure_from": "LAK", "calculation": "small strains", "magnetic_order_of_its_ground_state": "antiferromagnetic", "values": {"bulk modulus": 137}, "minus_measured": {"bulk modulus": -32}}, {"method": "MS2", "program": "VASP 6.6.1", "structure_from": "MS2", "calculation": "small strains", "magnetic_order_of_its_ground_state": "ferrimagnetic, undecided", "notes": ["In our tests on magnetic metals, MS2's runs in VASP on one structure settled in states up to 0.17 eV per atom apart."], "values": {"bulk modulus": 168}, "minus_measured": {"bulk modulus": -1}, "notes_on_the_results": {"notes": ["Its ground state is ferrimagnetic by opposed spins, unequal in size or number, on sites that are all alike in the starting structure."]}}, {"method": "revTPSS", "program": "VASP 6.6.1", "structure_from": "revTPSS", "calculation": "small strains", "magnetic_order_of_its_ground_state": "antiferromagnetic", "values": {"bulk modulus": 200}, "minus_measured": {"bulk modulus": 31}}, {"method": "r²SCAN", "program": "our DFT code", "structure_from": "r²SCAN", "calculation": "small strains", "magnetic_order_of_its_ground_state": "antiferromagnetic", "values": {"bulk modulus": 94.9}, "minus_measured": {"bulk modulus": -74.1}, "vCPU_hours": 11, "longest_run": "Our DFT code, r²SCAN relaxation in a fixed cell for the elastic constants (8 atoms, 2,904 k-points, spin-polarised, 4 steps): 29 min on 16 vCPUs (Intel Xeon)"}, {"method": "r²SCAN", "program": "VASP 6.6.1", "structure_from": "r²SCAN", "calculation": "small strains", "magnetic_order_of_its_ground_state": "antiferromagnetic", "values": {"bulk modulus": 93.2}, "minus_measured": {"bulk modulus": -75.8}}, {"method": "r²SCAN, Reuss's bound at 300 K", "program": "Our DFT code; the learned potential PET-OMat", "structure_from": "r²SCAN", "calculation": "quasi-harmonic phonons", "magnetic_order_of_its_ground_state": "antiferromagnetic", "notes": ["Learned potentials only chose its wavevectors and screened its stability."], "values": {"bulk modulus": 112}, "details": {"bulk modulus": "and 113.9 at 0 K without vibrations"}, "minus_measured": {"bulk modulus": -57}, "vCPU_hours": 13, "longest_run": "Our DFT code, r²SCAN single point (32 atoms, 72 k-points, spin-polarised): 7.2 min on 16 vCPUs (Intel Xeon)"}, {"method": "SCAN", "program": "VASP 6.6.1", "structure_from": "SCAN", "calculation": "small strains", "magnetic_order_of_its_ground_state": "antiferromagnetic", "values": {"bulk modulus": 135}, "minus_measured": {"bulk modulus": -34}}], "hybrid functionals": [{"method": "B3LYP", "program": "our DFT code", "structure_from": "B3LYP", "calculation": "small strains in a hybrid", "magnetic_order_of_its_ground_state": "antiferromagnetic", "notes": ["With unscreened exchange a metal's shear constants may be further off."], "caution": "Some of these results are doubtful; see the notes after them.", "values": {"bulk modulus": 134}, "minus_measured": {"bulk modulus": -35}, "vCPU_hours": 17, "longest_run": "Our DFT code, r²SCAN relaxation in a fixed cell for the elastic constants (8 atoms, 2,904 k-points, spin-polarised, 5 steps): 6.7 min on 16 vCPUs (AMD EPYC)", "notes_on_the_results": {"notes": ["Our DFT code strained the relaxed crystal in B3LYP. Its largest moment is 2.34 μB. Its stresses are corrected for a coarse k-mesh by runs of r²SCAN.", "With 243 k-points on the coarse mesh in place of 128, the bulk and shear moduli are 141 and 86.1 GPa, and single strains' stiffnesses move by up to 8%."]}}, {"method": "HSE06", "program": "our DFT code", "structure_from": "HSE06", "calculation": "small strains in HSE06", "magnetic_order_of_its_ground_state": "antiferromagnetic", "caution": "Some of these results are doubtful; see the notes after them.", "values": {"bulk modulus": 155}, "minus_measured": {"bulk modulus": -14}, "vCPU_hours": 14, "longest_run": "Our DFT code, r²SCAN relaxation in a fixed cell for the elastic constants (8 atoms, 2,904 k-points, spin-polarised, 4 steps): 9.2 min on 16 vCPUs (Intel Xeon)", "notes_on_the_results": {"notes": ["Our DFT code strained the relaxed crystal in HSE06. Its largest moment is 2.37 μB. Its stresses are corrected for a coarse k-mesh by runs of r²SCAN.", "With 243 k-points on the coarse mesh in place of 128, the bulk and shear moduli are 161 and 100 GPa, and single strains' stiffnesses move by up to 5%."]}}, {"method": "HSE06+D3", "program": "our DFT code", "structure_from": "HSE06+D3", "calculation": "small strains in HSE06", "magnetic_order_of_its_ground_state": "antiferromagnetic", "caution": "Some of these results are doubtful; see the notes after them.", "values": {"bulk modulus": 137}, "minus_measured": {"bulk modulus": -32}, "vCPU_hours": 24, "longest_run": "Our DFT code, r²SCAN+rVV10 relaxation in a fixed cell for the elastic constants (8 atoms, 3,174 k-points, spin-polarised, 5 steps): 18 min on 16 vCPUs (AMD EPYC)", "notes_on_the_results": {"notes": ["Our DFT code strained the relaxed crystal in HSE06+D3. Its largest moment is 2.30 μB. Its stresses are corrected for a coarse k-mesh by runs of r²SCAN+rVV10.", "With 300 k-points on the coarse mesh in place of 162, the bulk and shear moduli are 138 and 106 GPa, and single strains' stiffnesses move by up to 4%."]}}, {"method": "HSEsol", "program": "our DFT code", "structure_from": "HSEsol", "calculation": "small strains in a hybrid", "magnetic_order_of_its_ground_state": "antiferromagnetic", "caution": "Some of these results are doubtful; see the notes after them.", "values": {"bulk modulus": 148}, "minus_measured": {"bulk modulus": -21}, "vCPU_hours": 22, "longest_run": "Our DFT code, r²SCAN relaxation in a fixed cell for the elastic constants (8 atoms, 2,904 k-points, spin-polarised, 4 steps): 27 min on 16 vCPUs (Intel Xeon)", "notes_on_the_results": {"notes": ["Our DFT code strained the relaxed crystal in HSEsol. Its largest moment is 2.28 μB. Its stresses are corrected for a coarse k-mesh by runs of r²SCAN.", "With 243 k-points on the coarse mesh in place of 128, the bulk and shear moduli are 155 and 101 GPa, and single strains' stiffnesses move by up to 5%."]}}, {"method": "r²SCAN0", "program": "our DFT code", "structure_from": "r²SCAN0", "calculation": "small strains in a hybrid", "magnetic_order_of_its_ground_state": "antiferromagnetic", "notes": ["With unscreened exchange a metal's shear constants may be further off."], "caution": "Some of these results are doubtful; see the notes after them.", "values": {"bulk modulus": 172}, "minus_measured": {"bulk modulus": 3}, "vCPU_hours": 18, "longest_run": "Our DFT code, r²SCAN0 relaxation in a fixed cell for the elastic constants (8 atoms, 128 k-points, spin-polarised, 6 steps): 10 min on 16 vCPUs (Intel Xeon)", "notes_on_the_results": {"notes": ["Our DFT code strained the relaxed crystal in r²SCAN0. Its largest moment is 2.51 μB. Its stresses are corrected for a coarse k-mesh by runs of r²SCAN.", "With 243 k-points on the coarse mesh in place of 128, the bulk and shear moduli are 164 and 104 GPa, and single strains' stiffnesses move by up to 9%."]}}, {"method": "r²SCANh", "program": "our DFT code", "structure_from": "r²SCANh", "calculation": "small strains in a hybrid", "magnetic_order_of_its_ground_state": "antiferromagnetic", "notes": ["With unscreened exchange a metal's shear constants may be further off."], "caution": "Some of these results are doubtful; see the notes after them.", "values": {"bulk modulus": 156}, "minus_measured": {"bulk modulus": -13}, "vCPU_hours": 15, "longest_run": "Our DFT code, r²SCAN relaxation in a fixed cell for the elastic constants (8 atoms, 2,904 k-points, spin-polarised, 4 steps): 7.2 min on 16 vCPUs (AMD EPYC)", "notes_on_the_results": {"notes": ["Our DFT code strained the relaxed crystal in r²SCANh. Its largest moment is 2.27 μB. Its stresses are corrected for a coarse k-mesh by runs of r²SCAN.", "With 243 k-points on the coarse mesh in place of 128, the bulk and shear moduli are 158 and 95.9 GPa, and single strains' stiffnesses move by up to 8%."]}}]}, "without_a_value": [{"methods": ["AFQMC on the volume, on r²SCAN in our DFT code"], "why": "Our set-up doesn't run it: As it's set up here, AFQMC walks closed shells at one k-point, so it takes only an insulator without moments, and this crystal isn't one."}, {"methods": ["small strains, on r²SCAN+rVV10 in our DFT code", "small strains, on r²SCAN+D4 in our DFT code"], "why": "It ran, and gave no value of this that we count. Its report says: Stiffness: a strain of about 2% moves atoms by up to 0.07 Å, which gains up to 8 meV per atom, so the crystal is unstable or nearly so, and there are no reliable elastic constants."}, {"methods": ["small strains, on r²SCAN+D3 in our DFT code"], "why": "It ran, and gave no value of this that we count. Its report says: Stiffness: no reliable result. The energy jumps in a strained cell, as it does where the electrons end in another state, so the stresses give no reliable elastic constants."}, {"methods": ["small strains, on PBE+U in our DFT code"], "why": "Our set-up doesn't run it: It has no ground state to start from. PBE+U's Hubbard U and elements' energies were fitted to oxides, and don't hold in an alloy."}, {"methods": ["small strains in a hybrid, on PBE0 in our DFT code"], "why": "It ran, and gave no value of this that we count. Its report says: There are no reliable elastic constants in PBE0. A strained cell lies 1.4 meV per atom higher than it would if its stress were linear in the strain, so the stresses give no reliable elastic constants. That can happen where a strain lets an open shell's orbitals or spins settle into another state, or where the crystal is near an instability."}, {"methods": ["quasi-harmonic phonons (functional: PBEsol), on r²SCAN in our DFT code"], "why": "It ran, and gave no value of this that we count."}, {"methods": ["quasi-harmonic phonons in a learned potential (potential: PET-MAD), on r²SCAN in our DFT code"], "why": "Our set-up doesn't run it: PET-MAD learned from calculations without spin."}, {"methods": ["quasi-harmonic phonons in a learned potential (potential: PET-OMAD), on r²SCAN in our DFT code"], "why": "Our set-up doesn't run it: PET-OMAD learned from calculations without spin."}, {"methods": ["the RPA on the bulk modulus, on r²SCAN in our DFT code"], "why": "Our set-up doesn't run it: As it's set up here, it takes no magnet with little or no gap. In our tests two programs' moduli differed by 10% for Ni and for FePt, and by 20% for Fe. That goes by its ground state in r²SCAN, and not by the real crystal."}, {"methods": ["small strains, on OFR2 in VASP"], "why": "Our set-up doesn't run it: It has no ground state to start from. The electrons settled in another state when the bands were calculated."}], "notes_on_the_results": {"notes_on_several_methods": [{"methods": ["B3LYP", "HSE06", "HSE06+D3", "HSEsol", "r²SCAN0", "r²SCANh"], "note": "r²SCAN has next to no gap there, so that correction is rough."}]}}